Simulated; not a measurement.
{"formula": "NaClO3", "space_group": "P2_13", "property": "permittivity and refractive index", "units": {}, "notes": ["An index that is measured with visible or near-infrared light lies above its long-wavelength limit, and the more so the nearer the light is to the gap.", "The starting structure is a measured one from the Crystallography Open Database, with 20 atoms in the primitive cell.", "A method without structure_from relaxed the crystal itself. Its time sums all of its runs on this crystal, with any search of magnetic orders. A method with structure_from starts from that ground state, whose runs its time leaves out, and so does one with relaxed_again_from, which then relaxes the crystal by its own method. Runs on elements and free atoms, which many crystals share, are mostly left out too. Machines differ, so like runs' times can differ severalfold. K-points are counted before symmetry."], "notes_on_several_methods": [{"methods": ["B3LYP, of the electrons alone, at long wavelengths", "HSE06+D3, of the electrons alone, at long wavelengths", "HSE06, of the electrons alone, at long wavelengths", "HSEsol, of the electrons alone, at long wavelengths", "PBE0, of the electrons alone, at long wavelengths", "r²SCAN0, of the electrons alone, at long wavelengths", "r²SCANh, of the electrons alone, at long wavelengths"], "note": "The force constants come from a coarser k-mesh than usual, and are corrected by the change that r²SCAN shows between the two."}], "measured": [{"quantity": "refractive index", "value": 1.515, "conditions": "for white light, by immersion in oils, on a powder", "source": "Swanson et al., NBS Circular 539, 1954"}], "calculated": {"the local density approximation": [{"method": "LDA, of the electrons alone, at long wavelengths", "program": "our DFT code", "structure_from": "LDA", "calculation": "the dielectric response", "qualified_as": {"refractive index": "not at the measured wavelength"}, "values": {"refractive index": 1.6}, "vCPU_hours": 0.17, "longest_run": "Our DFT code, LDA DFPT Γ-point phonons, permittivity and Born charges with their ground state (20 atoms, 32 k-points): 39 s on 16 vCPUs (AMD EPYC)"}], "GGAs": [{"method": "BLYP, of the electrons alone, at long wavelengths", "program": "our DFT code", "structure_from": "BLYP", "calculation": "the dielectric response", "qualified_as": {"refractive index": "not at the measured wavelength"}, "values": {"refractive index": 1.52}, "vCPU_hours": 0.6, "longest_run": "Our DFT code, BLYP DFPT Γ-point phonons, permittivity and Born charges with their ground state (20 atoms, 32 k-points): 2.3 min on 16 vCPUs (Intel Xeon)"}, {"method": "PBE, of the electrons alone, at long wavelengths", "program": "our DFT code", "structure_from": "PBE", "calculation": "the dielectric response", "qualified_as": {"refractive index": "not at the measured wavelength"}, "values": {"refractive index": 1.53}, "vCPU_hours": 0.36, "longest_run": "Our DFT code, PBE DFPT Γ-point phonons, permittivity and Born charges with their ground state (20 atoms, 32 k-points): 82 s on 16 vCPUs (AMD EPYC)"}, {"method": "PBEsol, of the electrons alone, at long wavelengths", "program": "our DFT code", "structure_from": "PBEsol", "calculation": "the dielectric response", "qualified_as": {"refractive index": "not at the measured wavelength"}, "values": {"refractive index": 1.55}, "vCPU_hours": 0.16, "longest_run": "Our DFT code, PBEsol DFPT Γ-point phonons, permittivity and Born charges with their ground state (20 atoms, 32 k-points): 37 s on 16 vCPUs (AMD EPYC)"}, {"method": "revPBE, of the electrons alone, at long wavelengths", "program": "our DFT code", "structure_from": "revPBE", "calculation": "the dielectric response", "qualified_as": {"refractive index": "not at the measured wavelength"}, "values": {"refractive index": 1.48}, "vCPU_hours": 0.17, "longest_run": "Our DFT code, revPBE DFPT Γ-point phonons, permittivity and Born charges with their ground state (20 atoms, 32 k-points): 39 s on 16 vCPUs (AMD EPYC)"}, {"method": "RPBE, of the electrons alone, at long wavelengths", "program": "our DFT code", "structure_from": "RPBE", "calculation": "the dielectric response", "qualified_as": {"refractive index": "not at the measured wavelength"}, "values": {"refractive index": 1.48}, "vCPU_hours": 0.28, "longest_run": "Our DFT code, RPBE DFPT Γ-point phonons, permittivity and Born charges with their ground state (20 atoms, 32 k-points): 64 s on 16 vCPUs (AMD EPYC)"}], "GGAs with dispersion forces": [{"method": "PBE+D3, of the electrons alone, at long wavelengths", "program": "our DFT code", "structure_from": "PBE+D3", "calculation": "the dielectric response", "qualified_as": {"refractive index": "not at the measured wavelength"}, "values": {"refractive index": 1.55}, "vCPU_hours": 0.23, "longest_run": "Our DFT code, PBE+D3 DFPT Γ-point phonons, permittivity and Born charges with their ground state (20 atoms, 32 k-points): 52 s on 16 vCPUs (Intel Xeon)"}, {"method": "revPBE+D3, of the electrons alone, at long wavelengths", "program": "our DFT code", "structure_from": "revPBE+D3", "calculation": "the dielectric response", "qualified_as": {"refractive index": "not at the measured wavelength"}, "values": {"refractive index": 1.53}, "vCPU_hours": 0.22, "longest_run": "Our DFT code, revPBE+D3 DFPT Γ-point phonons, permittivity and Born charges with their ground state (20 atoms, 32 k-points): 50 s on 16 vCPUs (AMD EPYC)"}], "meta-GGAs": [{"method": "r²SCAN+D3, of the electrons alone, at long wavelengths", "program": "our DFT code", "structure_from": "r²SCAN+D3", "calculation": "the dielectric response", "qualified_as": {"refractive index": "not at the measured wavelength"}, "values": {"refractive index": 1.53}, "vCPU_hours": 0.34, "longest_run": "Our DFT code, r²SCAN+D3 DFPT Γ-point phonons, permittivity and Born charges with their ground state (20 atoms, 32 k-points): 77 s on 16 vCPUs (AMD EPYC)"}, {"method": "r²SCAN, of the electrons alone, at long wavelengths", "program": "our DFT code", "structure_from": "r²SCAN", "calculation": "the dielectric response", "qualified_as": {"refractive index": "not at the measured wavelength"}, "values": {"refractive index": 1.52}, "vCPU_hours": 0.28, "longest_run": "Our DFT code, r²SCAN DFPT Γ-point phonons, permittivity and Born charges with their ground state (20 atoms, 32 k-points): 62 s on 16 vCPUs (AMD EPYC)"}, {"method": "r²SCAN, of the electrons alone, at long wavelengths", "program": "VASP 6.6.1", "structure_from": "r²SCAN", "calculation": "the dielectric response", "qualified_as": {"refractive index": "not at the measured wavelength"}, "notes": ["VASP calculated the response to a field from finite fields, and the vibrations at Γ from displacements in r²SCAN, for the crystal as our DFT code relaxed it."], "values": {"refractive index": 1.52}}, {"method": "r²SCAN, of the electrons alone, at long wavelengths", "program": "our DFT code", "structure_from": "r²SCAN+rVV10", "calculation": "the dielectric response", "qualified_as": {"refractive index": "not at the measured wavelength"}, "values": {"refractive index": 1.54}, "vCPU_hours": 2.6, "longest_run": "Our DFT code, r²SCAN+rVV10 finite-difference Γ-point phonons with their ground state (20 atoms, 32 k-points): 9.3 min on 16 vCPUs (AMD EPYC)"}, {"method": "r²SCAN, of the electrons alone, at long wavelengths", "program": "our DFT code", "structure_from": "r²SCAN+D4", "calculation": "the dielectric response", "qualified_as": {"refractive index": "not at the measured wavelength"}, "values": {"refractive index": 1.53}, "vCPU_hours": 0.62, "longest_run": "Our DFT code, r²SCAN+D4 finite-difference Γ-point phonons with their ground state (20 atoms, 32 k-points): 1.9 min on 16 vCPUs (AMD EPYC)"}], "hybrid functionals": [{"method": "B3LYP, of the electrons alone, at long wavelengths", "program": "our DFT code", "structure_from": "B3LYP", "calculation": "the dielectric response", "qualified_as": {"refractive index": "not at the measured wavelength"}, "values": {"refractive index": 1.49}, "vCPU_hours": 11, "longest_run": "Our DFT code, B3LYP DFPT Γ-point phonons with their ground state (20 atoms, 3×3×3 k-mesh): 18 min on 32 vCPUs (AMD EPYC)"}, {"method": "HSE06+D3, of the electrons alone, at long wavelengths", "program": "our DFT code", "structure_from": "HSE06+D3", "calculation": "the dielectric response", "qualified_as": {"refractive index": "not at the measured wavelength"}, "values": {"refractive index": 1.5}, "vCPU_hours": 4.9, "longest_run": "Our DFT code, HSE06+D3 DFPT Γ-point phonons with their ground state (20 atoms, 3×3×3 k-mesh): 6.5 min on 32 vCPUs (AMD EPYC)"}, {"method": "HSE06, of the electrons alone, at long wavelengths", "program": "our DFT code", "structure_from": "HSE06", "calculation": "the dielectric response", "qualified_as": {"refractive index": "not at the measured wavelength"}, "values": {"refractive index": 1.48}, "vCPU_hours": 4.9, "longest_run": "Our DFT code, HSE06 DFPT Γ-point phonons with their ground state (20 atoms, 3×3×3 k-mesh): 6.3 min on 32 vCPUs (Intel Xeon)"}, {"method": "HSEsol, of the electrons alone, at long wavelengths", "program": "our DFT code", "structure_from": "HSEsol", "calculation": "the dielectric response", "qualified_as": {"refractive index": "not at the measured wavelength"}, "values": {"refractive index": 1.5}, "vCPU_hours": 11, "longest_run": "Our DFT code, HSEsol DFPT Γ-point phonons with their ground state (20 atoms, 3×3×3 k-mesh): 18 min on 32 vCPUs (Intel Xeon)"}, {"method": "PBE0, of the electrons alone, at long wavelengths", "program": "our DFT code", "structure_from": "PBE0", "calculation": "the dielectric response", "qualified_as": {"refractive index": "not at the measured wavelength"}, "values": {"refractive index": 1.48}, "vCPU_hours": 12, "longest_run": "Our DFT code, PBE0 DFPT Γ-point phonons with their ground state (20 atoms, 3×3×3 k-mesh): 21 min on 32 vCPUs (Intel Xeon)"}, {"method": "r²SCAN0, of the electrons alone, at long wavelengths", "program": "our DFT code", "structure_from": "r²SCAN0", "calculation": "the dielectric response", "qualified_as": {"refractive index": "not at the measured wavelength"}, "values": {"refractive index": 1.49}, "vCPU_hours": 7.2, "longest_run": "Our DFT code, r²SCAN0 DFPT Γ-point phonons with their ground state (20 atoms, 3×3×3 k-mesh): 11 min on 32 vCPUs (AMD EPYC)"}, {"method": "r²SCANh, of the electrons alone, at long wavelengths", "program": "our DFT code", "structure_from": "r²SCANh", "calculation": "the dielectric response", "qualified_as": {"refractive index": "not at the measured wavelength"}, "values": {"refractive index": 1.51}, "vCPU_hours": 8.8, "longest_run": "Our DFT code, r²SCANh DFPT Γ-point phonons with their ground state (20 atoms, 3×3×3 k-mesh): 14 min on 32 vCPUs (Intel Xeon)"}]}}